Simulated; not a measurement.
{"formula": "CsNbB2O6", "space_group": "Pmn2_1", "property": "cell", "units": {"volume": "Å³ per atom", "a": "Å", "b": "Å", "c": "Å"}, "notes": ["The measured volume is a single paper's, mostly at room temperature, and other papers' can differ from it by 1 or 2%.", "A calculated cell leaves out zero-point and thermal expansion, unless its method names them.", "The starting structure is a measured one from the Crystallography Open Database, with 20 atoms in the primitive cell.", "A method without structure_from relaxed the crystal itself. Its time sums all of its runs on this crystal, with any search of magnetic orders. A method with structure_from starts from that ground state, whose runs its time leaves out, and so does one with relaxed_again_from, which then relaxes the crystal by its own method. Runs on elements and free atoms, which many crystals share, are mostly left out too. Machines differ, so like runs' times can differ severalfold. K-points are counted before symmetry."], "measured": [{"quantity": "volume", "value": 14.58, "conditions": "at an unlisted temperature", "source": "Akella and Keszler, Journal of Solid State Chemistry, 1995; COD 1510644"}, {"quantity": "a", "value": 7.527, "conditions": "at an unlisted temperature", "source": "Akella and Keszler, Journal of Solid State Chemistry, 1995; COD 1510644"}, {"quantity": "b", "value": 3.988, "conditions": "at an unlisted temperature", "source": "Akella and Keszler, Journal of Solid State Chemistry, 1995; COD 1510644"}, {"quantity": "c", "value": 9.717, "conditions": "at an unlisted temperature", "source": "Akella and Keszler, Journal of Solid State Chemistry, 1995; COD 1510644"}], "calculated": {"the local density approximation": [{"method": "LDA", "program": "our DFT code", "values": {"volume": 14.07, "a": 7.502, "b": 3.906, "c": 9.605}, "minus_measured": {"volume": -0.51, "a": -0.025, "b": -0.082, "c": -0.112}, "volume_above_measured_percent": -3.5, "vCPU_hours": 0.19, "longest_run": "Our DFT code, LDA relaxation (20 atoms, 36 k-points, 7 steps): 32 s on 4 vCPUs (Intel Xeon)"}], "GGAs": [{"method": "AM05", "program": "VASP 6.6.1", "values": {"volume": 14.97, "a": 7.593, "b": 4.022, "c": 9.806}, "minus_measured": {"volume": 0.39, "a": 0.066, "b": 0.034, "c": 0.089}, "volume_above_measured_percent": 2.7}, {"method": "BLYP", "program": "our DFT code", "values": {"volume": 15.85, "a": 7.662, "b": 4.156, "c": 9.952}, "minus_measured": {"volume": 1.27, "a": 0.135, "b": 0.168, "c": 0.235}, "volume_above_measured_percent": 8.7, "vCPU_hours": 0.25, "longest_run": "Our DFT code, BLYP relaxation (20 atoms, 36 k-points, 9 steps): 43 s on 4 vCPUs (Intel Xeon)"}, {"method": "PBE", "program": "VASP 6.6.1", "values": {"volume": 15.36, "a": 7.626, "b": 4.083, "c": 9.866}, "minus_measured": {"volume": 0.78, "a": 0.099, "b": 0.095, "c": 0.149}, "volume_above_measured_percent": 5.3}, {"method": "PBE", "program": "our DFT code", "values": {"volume": 15.36, "a": 7.63, "b": 4.08, "c": 9.869}, "minus_measured": {"volume": 0.78, "a": 0.103, "b": 0.092, "c": 0.152}, "volume_above_measured_percent": 5.3, "vCPU_hours": 0.26, "longest_run": "Our DFT code, PBE relaxation (20 atoms, 36 k-points, 8 steps): 37 s on 4 vCPUs (Intel Xeon)"}, {"method": "PBEsol", "program": "our DFT code", "values": {"volume": 14.69, "a": 7.577, "b": 3.974, "c": 9.754}, "minus_measured": {"volume": 0.11, "a": 0.05, "b": -0.014, "c": 0.037}, "volume_above_measured_percent": 0.7, "vCPU_hours": 0.22, "longest_run": "Our DFT code, PBEsol relaxation (20 atoms, 36 k-points, 7 steps): 27 s on 4 vCPUs (AMD EPYC)"}, {"method": "PBEsol", "program": "VASP 6.6.1", "values": {"volume": 14.69, "a": 7.575, "b": 3.975, "c": 9.757}, "minus_measured": {"volume": 0.11, "a": 0.048, "b": -0.013, "c": 0.04}, "volume_above_measured_percent": 0.7}, {"method": "revPBE", "program": "our DFT code", "values": {"volume": 16.19, "a": 7.652, "b": 4.266, "c": 9.922}, "minus_measured": {"volume": 1.61, "a": 0.125, "b": 0.278, "c": 0.205}, "volume_above_measured_percent": 11.0, "vCPU_hours": 0.28, "longest_run": "Our DFT code, revPBE relaxation (20 atoms, 36 k-points, 9 steps): 34 s on 4 vCPUs (AMD EPYC)"}, {"method": "RPBE", "program": "our DFT code", "values": {"volume": 16.58, "a": 7.654, "b": 4.364, "c": 9.926}, "minus_measured": {"volume": 2.0, "a": 0.127, "b": 0.376, "c": 0.209}, "volume_above_measured_percent": 13.7, "vCPU_hours": 0.32, "longest_run": "Our DFT code, RPBE single point (20 atoms, 36 k-points, spin-polarised): 38 s on 4 vCPUs (Intel Xeon)"}], "GGAs with dispersion forces": [{"method": "BEEF-vdW", "program": "VASP 6.6.1", "values": {"volume": 15.54, "a": 7.631, "b": 4.131, "c": 9.857}, "minus_measured": {"volume": 0.96, "a": 0.104, "b": 0.143, "c": 0.14}, "volume_above_measured_percent": 6.5}, {"method": "optB86b-vdW", "program": "VASP 6.6.1", "values": {"volume": 14.67, "a": 7.592, "b": 3.976, "c": 9.721}, "minus_measured": {"volume": 0.09, "a": 0.065, "b": -0.012, "c": 0.004}, "volume_above_measured_percent": 0.6}, {"method": "optB88-vdW", "program": "VASP 6.6.1", "values": {"volume": 14.75, "a": 7.596, "b": 3.985, "c": 9.741}, "minus_measured": {"volume": 0.17, "a": 0.069, "b": -0.003, "c": 0.024}, "volume_above_measured_percent": 1.1}, {"method": "PBE+D3", "program": "our DFT code", "values": {"volume": 14.89, "a": 7.598, "b": 4.011, "c": 9.774}, "minus_measured": {"volume": 0.31, "a": 0.071, "b": 0.023, "c": 0.057}, "volume_above_measured_percent": 2.1, "vCPU_hours": 0.22, "longest_run": "Our DFT code, PBE+D3 relaxation (20 atoms, 36 k-points, 7 steps): 27 s on 4 vCPUs (AMD EPYC)"}, {"method": "rev-vdW-DF2", "program": "VASP 6.6.1", "values": {"volume": 14.72, "a": 7.593, "b": 3.981, "c": 9.74}, "minus_measured": {"volume": 0.14, "a": 0.066, "b": -0.007, "c": 0.023}, "volume_above_measured_percent": 1.0}, {"method": "revPBE+D3", "program": "our DFT code", "values": {"volume": 15.04, "a": 7.617, "b": 4.037, "c": 9.785}, "minus_measured": {"volume": 0.46, "a": 0.09, "b": 0.049, "c": 0.068}, "volume_above_measured_percent": 3.2, "vCPU_hours": 0.25, "longest_run": "Our DFT code, revPBE+D3 relaxation (20 atoms, 24 k-points, 8 steps): 31 s on 4 vCPUs (AMD EPYC)"}, {"method": "rVV10", "program": "VASP 6.6.1", "values": {"volume": 14.89, "a": 7.612, "b": 4.003, "c": 9.774}, "minus_measured": {"volume": 0.31, "a": 0.085, "b": 0.015, "c": 0.057}, "volume_above_measured_percent": 2.1}, {"method": "vdW-DF-cx", "program": "VASP 6.6.1", "values": {"volume": 14.67, "a": 7.591, "b": 3.972, "c": 9.728}, "minus_measured": {"volume": 0.09, "a": 0.064, "b": -0.016, "c": 0.011}, "volume_above_measured_percent": 0.6}, {"method": "vdW-DF2", "program": "VASP 6.6.1", "values": {"volume": 15.45, "a": 7.672, "b": 4.072, "c": 9.895}, "minus_measured": {"volume": 0.87, "a": 0.145, "b": 0.084, "c": 0.178}, "volume_above_measured_percent": 6.0}, {"method": "vdW-DF3-opt2", "program": "VASP 6.6.1", "values": {"volume": 14.6, "a": 7.58, "b": 3.97, "c": 9.705}, "minus_measured": {"volume": 0.02, "a": 0.053, "b": -0.018, "c": -0.012}, "volume_above_measured_percent": 0.1}], "meta-GGAs": [{"method": "LAK", "program": "VASP 6.6.1", "values": {"volume": 14.92, "a": 7.58, "b": 4.04, "c": 9.745}, "minus_measured": {"volume": 0.34, "a": 0.053, "b": 0.052, "c": 0.028}, "volume_above_measured_percent": 2.3}, {"method": "MS2", "program": "VASP 6.6.1", "values": {"volume": 14.82, "a": 7.571, "b": 4.009, "c": 9.763}, "minus_measured": {"volume": 0.24, "a": 0.044, "b": 0.021, "c": 0.046}, "volume_above_measured_percent": 1.6}, {"method": "revTPSS", "program": "VASP 6.6.1", "values": {"volume": 15.07, "a": 7.617, "b": 4.024, "c": 9.833}, "minus_measured": {"volume": 0.49, "a": 0.09, "b": 0.036, "c": 0.116}, "volume_above_measured_percent": 3.3}, {"method": "r²SCAN", "program": "our DFT code", "values": {"volume": 14.79, "a": 7.579, "b": 3.996, "c": 9.766}, "minus_measured": {"volume": 0.21, "a": 0.052, "b": 0.008, "c": 0.049}, "volume_above_measured_percent": 1.4, "vCPU_hours": 0.23, "longest_run": "Our DFT code, r²SCAN single point (20 atoms, 126 k-points): 28 s on 4 vCPUs (AMD EPYC)"}, {"method": "r²SCAN", "program": "VASP 6.6.1", "values": {"volume": 14.79, "a": 7.577, "b": 3.998, "c": 9.762}, "minus_measured": {"volume": 0.21, "a": 0.05, "b": 0.01, "c": 0.045}, "volume_above_measured_percent": 1.4}, {"method": "r²SCAN", "program": "ABINIT 10.8.3", "values": {"volume": 14.79, "a": 7.582, "b": 3.995, "c": 9.77}, "minus_measured": {"volume": 0.21, "a": 0.055, "b": 0.007, "c": 0.053}, "volume_above_measured_percent": 1.4}, {"method": "r²SCAN+D3", "program": "our DFT code", "values": {"volume": 14.58, "a": 7.562, "b": 3.971, "c": 9.712}, "minus_measured": {"volume": 0.0, "a": 0.035, "b": -0.017, "c": -0.005}, "volume_above_measured_percent": 0.0, "vCPU_hours": 0.35, "longest_run": "Our DFT code, r²SCAN+D3 single point (20 atoms, 36 k-points, spin-polarised): 42 s on 4 vCPUs (Intel Xeon)"}, {"method": "r²SCAN+D4", "program": "our DFT code", "values": {"volume": 14.63, "a": 7.567, "b": 3.976, "c": 9.727}, "minus_measured": {"volume": 0.05, "a": 0.04, "b": -0.012, "c": 0.01}, "volume_above_measured_percent": 0.3, "vCPU_hours": 0.33, "longest_run": "Our DFT code, r²SCAN+D4 single point (20 atoms, 36 k-points, spin-polarised): 43 s on 4 vCPUs (Intel Xeon)"}, {"method": "r²SCAN+rVV10", "program": "our DFT code", "values": {"volume": 14.49, "a": 7.555, "b": 3.962, "c": 9.68}, "minus_measured": {"volume": -0.09, "a": 0.028, "b": -0.026, "c": -0.037}, "volume_above_measured_percent": -0.7, "vCPU_hours": 0.38, "longest_run": "Our DFT code, r²SCAN+rVV10 single point (20 atoms, 36 k-points, spin-polarised): 39 s on 4 vCPUs (Intel Xeon Platinum 8488C)"}, {"method": "SCAN", "program": "VASP 6.6.1", "values": {"volume": 14.64, "a": 7.558, "b": 3.992, "c": 9.706}, "minus_measured": {"volume": 0.06, "a": 0.031, "b": 0.004, "c": -0.011}, "volume_above_measured_percent": 0.4}], "hybrid functionals": [{"method": "B3LYP", "program": "our DFT code", "values": {"volume": 15.28, "a": 7.595, "b": 4.083, "c": 9.857}, "minus_measured": {"volume": 0.7, "a": 0.068, "b": 0.095, "c": 0.14}, "volume_above_measured_percent": 4.8, "vCPU_hours": 0.67, "longest_run": "Our DFT code, B3LYP relaxation (20 atoms, 12 k-points, 8 steps): 57 s on 16 vCPUs (AMD EPYC)"}, {"method": "HSE06", "program": "our DFT code", "values": {"volume": 14.9, "a": 7.561, "b": 4.028, "c": 9.782}, "minus_measured": {"volume": 0.32, "a": 0.034, "b": 0.04, "c": 0.065}, "volume_above_measured_percent": 2.1, "vCPU_hours": 0.63, "longest_run": "Our DFT code, HSE06 relaxation (20 atoms, 12 k-points, 8 steps): 46 s on 16 vCPUs (AMD EPYC)"}, {"method": "HSE06", "program": "VASP 6.6.1", "values": {"volume": 14.93, "a": 7.559, "b": 4.034, "c": 9.791}, "minus_measured": {"volume": 0.35, "a": 0.032, "b": 0.046, "c": 0.074}, "volume_above_measured_percent": 2.4}, {"method": "HSE06+D3", "program": "our DFT code", "values": {"volume": 14.37, "a": 7.522, "b": 3.956, "c": 9.658}, "minus_measured": {"volume": -0.21, "a": -0.005, "b": -0.032, "c": -0.059}, "volume_above_measured_percent": -1.5, "vCPU_hours": 0.49, "longest_run": "Our DFT code, r²SCAN+rVV10 single point (20 atoms, 36 k-points, spin-polarised): 39 s on 4 vCPUs (Intel Xeon Platinum 8488C)"}, {"method": "HSEsol", "program": "our DFT code", "values": {"volume": 14.42, "a": 7.521, "b": 3.956, "c": 9.696}, "minus_measured": {"volume": -0.16, "a": -0.006, "b": -0.032, "c": -0.021}, "volume_above_measured_percent": -1.1, "vCPU_hours": 1.5, "longest_run": "Our DFT code, HSEsol relaxation (20 atoms, 12 k-points, 7 steps): 3.0 min on 16 vCPUs (AMD EPYC)"}, {"method": "PBE0", "program": "our DFT code", "values": {"volume": 14.88, "a": 7.56, "b": 4.026, "c": 9.78}, "minus_measured": {"volume": 0.3, "a": 0.033, "b": 0.038, "c": 0.063}, "volume_above_measured_percent": 2.0, "vCPU_hours": 0.72, "longest_run": "Our DFT code, PBE0 relaxation (20 atoms, 12 k-points, 8 steps): 60 s on 16 vCPUs (Intel Xeon)"}, {"method": "r²SCAN0", "program": "our DFT code", "values": {"volume": 14.55, "a": 7.534, "b": 3.974, "c": 9.72}, "minus_measured": {"volume": -0.03, "a": 0.007, "b": -0.014, "c": 0.003}, "volume_above_measured_percent": -0.2, "vCPU_hours": 0.73, "longest_run": "Our DFT code, r²SCAN0 relaxation (20 atoms, 12 k-points, 6 steps): 47 s on 16 vCPUs (Intel Xeon)"}, {"method": "r²SCANh", "program": "our DFT code", "values": {"volume": 14.69, "a": 7.56, "b": 3.988, "c": 9.746}, "minus_measured": {"volume": 0.11, "a": 0.033, "b": 0.0, "c": 0.029}, "volume_above_measured_percent": 0.7, "vCPU_hours": 0.88, "longest_run": "Our DFT code, r²SCANh single point with band energies (20 atoms, 30 k-points, bands at 4 k-points): 57 s on 16 vCPUs (Intel Xeon)"}]}, "without_a_value": [{"methods": ["r²SCAN-L in VASP"], "why": "Our set-up doesn't run it."}, {"methods": ["OFR2 in VASP"], "why": "Our set-up doesn't run it."}]}